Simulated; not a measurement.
{"formula": "GdAlO3", "space_group": "Pnma", "property": "cell", "units": {"volume": "Å³ per atom", "a": "Å", "b": "Å", "c": "Å"}, "notes": ["The measured volume is a single paper's, mostly at room temperature, and other papers' can differ from it by 1 or 2%.", "A calculated cell leaves out zero-point and thermal expansion, unless its method names them.", "The starting structure is a measured one from the Crystallography Open Database, with 20 atoms in the primitive cell.", "Each ground state has the lowest of a few collinear magnetic orders, which needn't be the real crystal's.", "A method without structure_from relaxed the crystal itself. Its time sums all of its runs on this crystal, with any search of magnetic orders. A method with structure_from starts from that ground state, whose runs its time leaves out, and so does one with relaxed_again_from, which then relaxes the crystal by its own method. Runs on elements and free atoms, which many crystals share, are mostly left out too. Machines differ, so like runs' times can differ severalfold. K-points are counted before symmetry."], "measured": [{"quantity": "volume", "value": 10.38, "conditions": "at 295 K", "source": "Acta Crystallographica C, 2004; COD 2014561"}, {"quantity": "a", "value": 5.305, "conditions": "at 295 K", "source": "Acta Crystallographica C, 2004; COD 2014561"}, {"quantity": "b", "value": 7.449, "conditions": "at 295 K", "source": "Acta Crystallographica C, 2004; COD 2014561"}, {"quantity": "c", "value": 5.254, "conditions": "at 295 K", "source": "Acta Crystallographica C, 2004; COD 2014561"}], "calculated": {"the local density approximation": [{"method": "LDA", "program": "our DFT code", "values": {"volume": 10.0, "a": 5.25, "b": 7.352, "c": 5.181}, "minus_measured": {"volume": -0.38, "a": -0.055, "b": -0.097, "c": -0.073}, "volume_above_measured_percent": -3.7, "magnetic_order": "antiferromagnetic", "vCPU_hours": 1.1, "longest_run": "Our DFT code, LDA single point (20 atoms, 200 k-points, spin-polarised): 1.9 min on 4 vCPUs (Intel Xeon)"}], "GGAs": [{"method": "AM05", "program": "VASP 6.6.1", "values": {"volume": 10.34, "a": 5.318, "b": 7.434, "c": 5.23}, "minus_measured": {"volume": -0.04, "a": 0.013, "b": -0.015, "c": -0.024}, "volume_above_measured_percent": -0.4, "magnetic_order": "antiferromagnetic"}, {"method": "BLYP", "program": "our DFT code", "values": {"volume": 10.95, "a": 5.432, "b": 7.571, "c": 5.325}, "minus_measured": {"volume": 0.57, "a": 0.127, "b": 0.122, "c": 0.071}, "volume_above_measured_percent": 5.5, "magnetic_order": "antiferromagnetic", "vCPU_hours": 1.2, "longest_run": "Our DFT code, BLYP single point (40 atoms, 18 k-points, spin-polarised, light settings): 47 s on 4 vCPUs (Intel Xeon)"}, {"method": "PBE", "program": "our DFT code", "values": {"volume": 10.65, "a": 5.373, "b": 7.509, "c": 5.281}, "minus_measured": {"volume": 0.27, "a": 0.068, "b": 0.06, "c": 0.027}, "volume_above_measured_percent": 2.6, "magnetic_order": "antiferromagnetic", "vCPU_hours": 1.0, "longest_run": "Our DFT code, PBE single point (40 atoms, 16 k-points, spin-polarised, light settings): 44 s on 4 vCPUs (Intel Xeon)"}, {"method": "PBEsol", "program": "our DFT code", "values": {"volume": 10.31, "a": 5.31, "b": 7.426, "c": 5.228}, "minus_measured": {"volume": -0.07, "a": 0.005, "b": -0.023, "c": -0.026}, "volume_above_measured_percent": -0.7, "magnetic_order": "antiferromagnetic", "vCPU_hours": 1.4, "longest_run": "Our DFT code, PBEsol single point (20 atoms, 200 k-points, spin-polarised): 86 s on 4 vCPUs (Intel Xeon)"}, {"method": "revPBE", "program": "our DFT code", "values": {"volume": 10.86, "a": 5.413, "b": 7.557, "c": 5.31}, "minus_measured": {"volume": 0.48, "a": 0.108, "b": 0.108, "c": 0.056}, "volume_above_measured_percent": 4.6, "magnetic_order": "antiferromagnetic", "vCPU_hours": 1.5, "longest_run": "Our DFT code, revPBE single point (40 atoms, 18 k-points, spin-polarised, light settings): 57 s on 4 vCPUs (Intel Xeon)"}, {"method": "RPBE", "program": "our DFT code", "values": {"volume": 10.93, "a": 5.426, "b": 7.575, "c": 5.321}, "minus_measured": {"volume": 0.55, "a": 0.121, "b": 0.126, "c": 0.067}, "volume_above_measured_percent": 5.3, "magnetic_order": "antiferromagnetic", "vCPU_hours": 1.4, "longest_run": "Our DFT code, RPBE single point (40 atoms, 18 k-points, spin-polarised, light settings): 71 s on 4 vCPUs (Intel Xeon)"}, {"method": "PBEsol, at 300 K with vibrations, on the crystal relaxed again in that", "program": "Our DFT code; the learned potential PET-OMat", "relaxed_again_from": "r²SCAN", "calculation": "quasi-harmonic phonons", "magnetic_order_of_its_ground_state": "antiferromagnetic", "notes": ["Learned potentials only chose its wavevectors and screened its stability."], "values": {"volume": 10.43}, "details": {"volume": "and 10.31 without them"}, "minus_measured": {"volume": 0.05}, "vCPU_hours": 7.3, "longest_run": "Our DFT code, PBEsol single point (20 atoms, 200 k-points, spin-polarised): 2.0 min on 4 vCPUs (Intel Xeon)"}], "GGAs with dispersion forces": [{"method": "BEEF-vdW", "program": "VASP 6.6.1", "values": {"volume": 10.74, "a": 5.382, "b": 7.53, "c": 5.302}, "minus_measured": {"volume": 0.36, "a": 0.077, "b": 0.081, "c": 0.048}, "volume_above_measured_percent": 3.5, "magnetic_order": "antiferromagnetic"}, {"method": "optB86b-vdW", "program": "VASP 6.6.1", "values": {"volume": 10.45, "a": 5.328, "b": 7.464, "c": 5.257}, "minus_measured": {"volume": 0.07, "a": 0.023, "b": 0.015, "c": 0.003}, "volume_above_measured_percent": 0.7, "magnetic_order": "antiferromagnetic"}, {"method": "optB88-vdW", "program": "VASP 6.6.1", "values": {"volume": 10.54, "a": 5.344, "b": 7.484, "c": 5.272}, "minus_measured": {"volume": 0.16, "a": 0.039, "b": 0.035, "c": 0.018}, "volume_above_measured_percent": 1.6, "magnetic_order": "antiferromagnetic"}, {"method": "PBE+D3", "program": "our DFT code", "values": {"volume": 10.41, "a": 5.321, "b": 7.453, "c": 5.248}, "minus_measured": {"volume": 0.03, "a": 0.016, "b": 0.004, "c": -0.006}, "volume_above_measured_percent": 0.3, "magnetic_order": "antiferromagnetic", "vCPU_hours": 1.4, "longest_run": "Our DFT code, PBE+D3 single point (20 atoms, 200 k-points, spin-polarised): 2.3 min on 4 vCPUs (Intel Xeon)"}, {"method": "rev-vdW-DF2", "program": "VASP 6.6.1", "values": {"volume": 10.47, "a": 5.333, "b": 7.468, "c": 5.26}, "minus_measured": {"volume": 0.09, "a": 0.028, "b": 0.019, "c": 0.006}, "volume_above_measured_percent": 0.9, "magnetic_order": "antiferromagnetic"}, {"method": "revPBE+D3", "program": "our DFT code", "values": {"volume": 10.38, "a": 5.314, "b": 7.448, "c": 5.247}, "minus_measured": {"volume": 0.0, "a": 0.009, "b": -0.001, "c": -0.007}, "volume_above_measured_percent": 0.0, "magnetic_order": "antiferromagnetic", "vCPU_hours": 1.3, "longest_run": "Our DFT code, revPBE+D3 single point (20 atoms, 200 k-points, spin-polarised): 1.8 min on 4 vCPUs (Intel Xeon)"}, {"method": "rVV10", "program": "VASP 6.6.1", "values": {"volume": 10.75, "a": 5.382, "b": 7.531, "c": 5.306}, "minus_measured": {"volume": 0.37, "a": 0.077, "b": 0.082, "c": 0.052}, "volume_above_measured_percent": 3.6, "magnetic_order": "antiferromagnetic"}, {"method": "vdW-DF-cx", "program": "VASP 6.6.1", "values": {"volume": 10.38, "a": 5.315, "b": 7.446, "c": 5.245}, "minus_measured": {"volume": 0.0, "a": 0.01, "b": -0.003, "c": -0.009}, "volume_above_measured_percent": 0.0, "magnetic_order": "antiferromagnetic"}, {"method": "vdW-DF2", "program": "VASP 6.6.1", "values": {"volume": 11.13, "a": 5.447, "b": 7.618, "c": 5.363}, "minus_measured": {"volume": 0.75, "a": 0.142, "b": 0.169, "c": 0.109}, "volume_above_measured_percent": 7.2, "magnetic_order": "antiferromagnetic"}, {"method": "vdW-DF3-opt2", "program": "VASP 6.6.1", "values": {"volume": 10.43, "a": 5.324, "b": 7.458, "c": 5.254}, "minus_measured": {"volume": 0.05, "a": 0.019, "b": 0.009, "c": 0.0}, "volume_above_measured_percent": 0.5, "magnetic_order": "antiferromagnetic"}], "meta-GGAs": [{"method": "LAK", "program": "VASP 6.6.1", "values": {"volume": 10.56, "a": 5.34, "b": 7.492, "c": 5.279}, "minus_measured": {"volume": 0.18, "a": 0.035, "b": 0.043, "c": 0.025}, "volume_above_measured_percent": 1.7, "magnetic_order": "antiferromagnetic"}, {"method": "r²SCAN", "program": "our DFT code", "values": {"volume": 10.36, "a": 5.307, "b": 7.444, "c": 5.247}, "minus_measured": {"volume": -0.02, "a": 0.002, "b": -0.005, "c": -0.007}, "volume_above_measured_percent": -0.2, "magnetic_order": "antiferromagnetic", "vCPU_hours": 2.2, "longest_run": "Our DFT code, r²SCAN single point (20 atoms, 36 k-points, spin-polarised, light settings): 79 s on 4 vCPUs (Intel Xeon)"}, {"method": "r²SCAN", "program": "VASP 6.6.1", "values": {"volume": 10.35, "a": 5.305, "b": 7.441, "c": 5.245}, "minus_measured": {"volume": -0.03, "a": 0.0, "b": -0.008, "c": -0.009}, "volume_above_measured_percent": -0.3, "magnetic_order": "antiferromagnetic"}, {"method": "r²SCAN+D3", "program": "our DFT code", "values": {"volume": 10.25, "a": 5.283, "b": 7.419, "c": 5.233}, "minus_measured": {"volume": -0.13, "a": -0.022, "b": -0.03, "c": -0.021}, "volume_above_measured_percent": -1.2, "magnetic_order": "antiferromagnetic", "vCPU_hours": 2.2, "longest_run": "Our DFT code, r²SCAN+D3 single point with band energies (20 atoms, 200 k-points, bands at 81 k-points, spin-polarised): 81 s on 16 vCPUs (Intel Xeon)"}, {"method": "r²SCAN+D4", "program": "our DFT code", "values": {"volume": 10.29, "a": 5.292, "b": 7.426, "c": 5.236}, "minus_measured": {"volume": -0.09, "a": -0.013, "b": -0.023, "c": -0.018}, "volume_above_measured_percent": -0.9, "magnetic_order": "antiferromagnetic", "vCPU_hours": 2.7, "longest_run": "Our DFT code, r²SCAN+D4 single point (20 atoms, 200 k-points, spin-polarised): 91 s on 16 vCPUs (Intel Xeon)"}, {"method": "r²SCAN+rVV10", "program": "our DFT code", "values": {"volume": 10.28, "a": 5.287, "b": 7.425, "c": 5.237}, "minus_measured": {"volume": -0.1, "a": -0.018, "b": -0.024, "c": -0.017}, "volume_above_measured_percent": -1.0, "magnetic_order": "antiferromagnetic", "vCPU_hours": 2.9, "longest_run": "Our DFT code, r²SCAN+rVV10 single point with band energies (20 atoms, 200 k-points, bands at 18 k-points, spin-polarised): 90 s on 16 vCPUs (AMD EPYC)"}, {"method": "r²SCAN, at 300 K with vibrations", "program": "Our DFT code; the learned potential PET-OMat", "structure_from": "r²SCAN", "calculation": "quasi-harmonic phonons", "magnetic_order_of_its_ground_state": "antiferromagnetic", "notes": ["Learned potentials only chose its wavevectors and screened its stability."], "values": {"volume": 10.48}, "details": {"volume": "and 10.36 without them"}, "minus_measured": {"volume": 0.1}, "vCPU_hours": 9.3, "longest_run": "Our DFT code, r²SCAN single point (40 atoms, 3×3×3 k-mesh, spin-polarised): 2.0 min on 16 vCPUs (Intel Xeon)"}], "hybrid functionals": [{"method": "B3LYP", "program": "our DFT code", "values": {"volume": 10.62, "a": 5.37, "b": 7.498, "c": 5.276}, "minus_measured": {"volume": 0.24, "a": 0.065, "b": 0.049, "c": 0.022}, "volume_above_measured_percent": 2.3, "magnetic_order": "antiferromagnetic", "vCPU_hours": 9.5, "longest_run": "Our DFT code, B3LYP relaxation (20 atoms, 3×3×3 k-mesh, spin-polarised, 6 steps): 8.0 min on 16 vCPUs (Intel Xeon)"}, {"method": "HSE06", "program": "our DFT code", "values": {"volume": 10.35, "a": 5.313, "b": 7.436, "c": 5.237}, "minus_measured": {"volume": -0.03, "a": 0.008, "b": -0.013, "c": -0.017}, "volume_above_measured_percent": -0.3, "magnetic_order": "antiferromagnetic", "vCPU_hours": 7.0, "longest_run": "Our DFT code, HSE06 relaxation (20 atoms, 3×3×3 k-mesh, spin-polarised, 6 steps): 5.0 min on 16 vCPUs (AMD EPYC)"}, {"method": "HSE06+D3", "program": "our DFT code", "values": {"volume": 10.05, "a": 5.249, "b": 7.368, "c": 5.199}, "minus_measured": {"volume": -0.33, "a": -0.056, "b": -0.081, "c": -0.055}, "volume_above_measured_percent": -3.1, "magnetic_order": "antiferromagnetic", "vCPU_hours": 10, "longest_run": "Our DFT code, HSE06+D3 relaxation (20 atoms, 3×3×3 k-mesh, spin-polarised, 6 steps): 16 min on 16 vCPUs (Intel Xeon)"}, {"method": "HSEsol", "program": "our DFT code", "values": {"volume": 10.13, "a": 5.274, "b": 7.383, "c": 5.202}, "minus_measured": {"volume": -0.25, "a": -0.031, "b": -0.066, "c": -0.052}, "volume_above_measured_percent": -2.4, "magnetic_order": "antiferromagnetic", "vCPU_hours": 6.6, "longest_run": "Our DFT code, HSEsol relaxation (20 atoms, 3×3×3 k-mesh, spin-polarised, 5 steps): 4.3 min on 16 vCPUs (AMD EPYC)"}, {"method": "PBE0", "program": "our DFT code", "values": {"volume": 10.35, "a": 5.313, "b": 7.437, "c": 5.238}, "minus_measured": {"volume": -0.03, "a": 0.008, "b": -0.012, "c": -0.016}, "volume_above_measured_percent": -0.3, "magnetic_order": "antiferromagnetic", "vCPU_hours": 7.2, "longest_run": "Our DFT code, PBE0 relaxation (20 atoms, 3×3×3 k-mesh, spin-polarised, 6 steps): 6.7 min on 16 vCPUs (AMD EPYC)"}, {"method": "r²SCAN0", "program": "our DFT code", "values": {"volume": 10.2, "a": 5.276, "b": 7.403, "c": 5.225}, "minus_measured": {"volume": -0.18, "a": -0.029, "b": -0.046, "c": -0.029}, "volume_above_measured_percent": -1.7, "magnetic_order": "antiferromagnetic", "vCPU_hours": 7.2, "longest_run": "Our DFT code, r²SCAN0 relaxation (20 atoms, 3×3×3 k-mesh, spin-polarised, 6 steps): 5.2 min on 16 vCPUs (AMD EPYC)"}, {"method": "r²SCANh", "program": "our DFT code", "values": {"volume": 10.31, "a": 5.298, "b": 7.429, "c": 5.236}, "minus_measured": {"volume": -0.07, "a": -0.007, "b": -0.02, "c": -0.018}, "volume_above_measured_percent": -0.7, "magnetic_order": "antiferromagnetic", "vCPU_hours": 6.3, "longest_run": "Our DFT code, r²SCANh relaxation (20 atoms, 3×3×3 k-mesh, spin-polarised, 4 steps): 5.4 min on 16 vCPUs (Intel Xeon)"}]}, "without_a_value": [{"methods": ["SCAN in VASP"], "why": "Our set-up doesn't run it."}, {"methods": ["revTPSS in VASP"], "why": "Our set-up doesn't run it."}, {"methods": ["MS2 in VASP"], "why": "Our set-up doesn't run it."}, {"methods": ["OFR2 in VASP"], "why": "Our set-up doesn't run it."}, {"methods": ["AFQMC on the volume, on r²SCAN in our DFT code"], "why": "Our set-up doesn't run it: AFQMC isn't set up for Gd, for want of an atomic dataset with which its Hartree–Fock and RPA parts are known to be sound."}]}